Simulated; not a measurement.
{"formula": "KO2", "space_group": "I4/mmm", "property": "cell", "units": {"volume": "Å³ per atom", "a": "Å", "c": "Å"}, "notes": ["The measured volume is a single paper's, mostly at room temperature, and other papers' can differ from it by 1 or 2%.", "A calculated cell leaves out zero-point and thermal expansion, unless its method names them.", "The starting structure is a measured one from the Crystallography Open Database, with 3 atoms in the primitive cell.", "Each ground state has the lowest of a few collinear magnetic orders, which needn't be the real crystal's.", "A method without structure_from relaxed the crystal itself. Its time sums all of its runs on this crystal, with any search of magnetic orders. A method with structure_from starts from that ground state, whose runs its time leaves out, and so does one with relaxed_again_from, which then relaxes the crystal by its own method. Runs on elements and free atoms, which many crystals share, are mostly left out too. Machines differ, so like runs' times can differ severalfold. K-points are counted before symmetry."], "notes_on_several_methods": [{"methods": ["MACE-MPA-0 (a learned potential that was trained on PBE), at its own relaxed structure and not DFT's", "PET-OMat (a learned potential that was trained on PBE), at its own relaxed structure and not DFT's", "PET-OMATPES (a learned potential that was trained on r²SCAN), at its own relaxed structure and not DFT's", "LDA", "AM05", "BLYP", "PBE", "PBEsol", "revPBE", "RPBE", "BEEF-vdW", "optB86b-vdW", "optB88-vdW", "PBE+D3", "rev-vdW-DF2", "revPBE+D3", "rVV10", "vdW-DF-cx", "vdW-DF2", "vdW-DF3-opt2", "LAK", "r²SCAN", "r²SCAN+D3", "r²SCAN+D4", "r²SCAN+rVV10", "SCAN"], "note": "The ground state's runs didn't search the filling of the open d or f shell, so a state of lower energy, perhaps with a gap, may have been missed."}], "measured": [{"quantity": "volume", "value": 18.16, "conditions": "at an unlisted temperature", "source": "Abrahams and Kalnajs, Acta Crystallographica 8, 503, 1955; COD 2310803"}, {"quantity": "a", "value": 4.033, "conditions": "at an unlisted temperature", "source": "Abrahams and Kalnajs, Acta Crystallographica 8, 503, 1955; COD 2310803"}, {"quantity": "c", "value": 6.699, "conditions": "at an unlisted temperature", "source": "Abrahams and Kalnajs, Acta Crystallographica 8, 503, 1955; COD 2310803"}], "calculated": {"learned potentials": [{"method": "MACE-MPA-0 (a learned potential that was trained on PBE), at its own relaxed structure and not DFT's", "program": "UPET 0.3.1; MACE 0.3.16; ASE 3.30", "calculation": "a look by learned potentials", "values": {"volume": 18.08}, "minus_measured": {"volume": -0.08}, "vCPU_hours": 0.71, "longest_run": "The learned potentials MACE-MPA-0, PET-MAD, PET-OMat and PET-OMATPES, relaxation in each (12 atoms): 2.4 min on 4 vCPUs (AMD EPYC)", "time_is_shared_with": ["PET-OMATPES", "PET-OMat"]}, {"method": "PET-OMat (a learned potential that was trained on PBE), at its own relaxed structure and not DFT's", "program": "UPET 0.3.1; MACE 0.3.16; ASE 3.30", "calculation": "a look by learned potentials", "values": {"volume": 17.92}, "minus_measured": {"volume": -0.24}, "vCPU_hours": 0.71, "longest_run": "The learned potentials MACE-MPA-0, PET-MAD, PET-OMat and PET-OMATPES, relaxation in each (12 atoms): 2.4 min on 4 vCPUs (AMD EPYC)", "time_is_shared_with": ["PET-OMATPES", "MACE-MPA-0"]}, {"method": "PET-OMATPES (a learned potential that was trained on r²SCAN), at its own relaxed structure and not DFT's", "program": "UPET 0.3.1; MACE 0.3.16; ASE 3.30", "calculation": "a look by learned potentials", "values": {"volume": 16.73}, "minus_measured": {"volume": -1.43}, "vCPU_hours": 0.71, "longest_run": "The learned potentials MACE-MPA-0, PET-MAD, PET-OMat and PET-OMATPES, relaxation in each (12 atoms): 2.4 min on 4 vCPUs (AMD EPYC)", "time_is_shared_with": ["PET-OMat", "MACE-MPA-0"]}], "the local density approximation": [{"method": "LDA", "program": "our DFT code", "values": {"volume": 14.86, "a": 3.733, "c": 6.398}, "minus_measured": {"volume": -3.3, "a": -0.3, "c": -0.301}, "volume_above_measured_percent": -18.2, "magnetic_order": "ferromagnetic", "vCPU_hours": 0.41, "longest_run": "Our DFT code, LDA single point with band energies (3 atoms, 4,800 k-points, bands at 9 k-points, spin-polarised): 17 s on 4 vCPUs (Intel Xeon)"}], "GGAs": [{"method": "AM05", "program": "VASP 6.6.1", "values": {"volume": 17.16, "a": 3.926, "c": 6.679}, "minus_measured": {"volume": -1.0, "a": -0.107, "c": -0.02}, "volume_above_measured_percent": -5.5, "magnetic_order": "ferromagnetic"}, {"method": "BLYP", "program": "our DFT code", "values": {"volume": 18.34, "a": 4.014, "c": 6.832}, "minus_measured": {"volume": 0.18, "a": -0.019, "c": 0.133}, "volume_above_measured_percent": 1.0, "magnetic_order": "ferromagnetic", "vCPU_hours": 0.33, "longest_run": "Our DFT code, BLYP single point with band energies (3 atoms, 4,608 k-points, bands at 336 k-points, spin-polarised): 23 s on 4 vCPUs (Intel Xeon)"}, {"method": "PBE", "program": "VASP 6.6.1", "values": {"volume": 17.72, "a": 3.964, "c": 6.764}, "minus_measured": {"volume": -0.44, "a": -0.069, "c": 0.065}, "volume_above_measured_percent": -2.4, "magnetic_order": "ferromagnetic"}, {"method": "PBE", "program": "our DFT code", "values": {"volume": 17.73, "a": 3.964, "c": 6.77}, "minus_measured": {"volume": -0.43, "a": -0.069, "c": 0.071}, "volume_above_measured_percent": -2.4, "magnetic_order": "ferromagnetic", "vCPU_hours": 0.4, "longest_run": "Our DFT code, PBE single point with band energies (3 atoms, 4,608 k-points, bands at 336 k-points, spin-polarised): 23 s on 4 vCPUs (Intel Xeon)"}, {"method": "PBEsol", "program": "our DFT code", "values": {"volume": 16.34, "a": 3.856, "c": 6.594}, "minus_measured": {"volume": -1.82, "a": -0.177, "c": -0.105}, "volume_above_measured_percent": -10.0, "magnetic_order": "ferromagnetic", "vCPU_hours": 0.42, "longest_run": "Our DFT code, PBEsol single point (12 atoms, 1,152 k-points, spin-polarised): 27 s on 16 vCPUs (Intel Xeon)"}, {"method": "PBEsol", "program": "VASP 6.6.1", "values": {"volume": 16.33, "a": 3.857, "c": 6.588}, "minus_measured": {"volume": -1.83, "a": -0.176, "c": -0.111}, "volume_above_measured_percent": -10.1, "magnetic_order": "ferromagnetic"}, {"method": "revPBE", "program": "our DFT code", "values": {"volume": 19.46, "a": 4.088, "c": 6.989}, "minus_measured": {"volume": 1.3, "a": 0.055, "c": 0.29}, "volume_above_measured_percent": 7.2, "magnetic_order": "ferromagnetic", "vCPU_hours": 0.3, "longest_run": "Our DFT code, revPBE single point with band energies (3 atoms, 16×16×16 k-mesh, bands at 301 k-points, spin-polarised): 22 s on 4 vCPUs (Intel Xeon)"}, {"method": "RPBE", "program": "our DFT code", "values": {"volume": 19.83, "a": 4.111, "c": 7.04}, "minus_measured": {"volume": 1.67, "a": 0.078, "c": 0.341}, "volume_above_measured_percent": 9.2, "magnetic_order": "ferromagnetic", "vCPU_hours": 0.29, "longest_run": "Our DFT code, RPBE single point with band energies (3 atoms, 3,456 k-points, bands at 301 k-points, spin-polarised): 21 s on 4 vCPUs (Intel Xeon)"}], "GGAs with dispersion forces": [{"method": "BEEF-vdW", "program": "VASP 6.6.1", "values": {"volume": 18.66, "a": 4.018, "c": 6.934}, "minus_measured": {"volume": 0.5, "a": -0.015, "c": 0.235}, "volume_above_measured_percent": 2.7, "magnetic_order": "ferromagnetic"}, {"method": "optB86b-vdW", "program": "VASP 6.6.1", "values": {"volume": 16.51, "a": 3.858, "c": 6.655}, "minus_measured": {"volume": -1.65, "a": -0.175, "c": -0.044}, "volume_above_measured_percent": -9.1, "magnetic_order": "ferromagnetic"}, {"method": "optB88-vdW", "program": "VASP 6.6.1", "values": {"volume": 16.5, "a": 3.857, "c": 6.656}, "minus_measured": {"volume": -1.66, "a": -0.176, "c": -0.043}, "volume_above_measured_percent": -9.1, "magnetic_order": "ferromagnetic"}, {"method": "PBE+D3", "program": "our DFT code", "values": {"volume": 16.94, "a": 3.901, "c": 6.679}, "minus_measured": {"volume": -1.22, "a": -0.132, "c": -0.02}, "volume_above_measured_percent": -6.7, "magnetic_order": "ferromagnetic", "vCPU_hours": 0.38, "longest_run": "Our DFT code, PBE+D3 relaxation (12 atoms, 1,152 k-points, spin-polarised, 4 steps): 17 s on 16 vCPUs (AMD EPYC)"}, {"method": "rev-vdW-DF2", "program": "VASP 6.6.1", "values": {"volume": 16.6, "a": 3.868, "c": 6.658}, "minus_measured": {"volume": -1.56, "a": -0.165, "c": -0.041}, "volume_above_measured_percent": -8.6, "magnetic_order": "ferromagnetic"}, {"method": "revPBE+D3", "program": "our DFT code", "values": {"volume": 17.77, "a": 3.964, "c": 6.785}, "minus_measured": {"volume": -0.39, "a": -0.069, "c": 0.086}, "volume_above_measured_percent": -2.2, "magnetic_order": "ferromagnetic", "vCPU_hours": 0.46, "longest_run": "Our DFT code, revPBE+D3 single point with band energies (3 atoms, 4,608 k-points, bands at 336 k-points, spin-polarised): 25 s on 4 vCPUs (Intel Xeon)"}, {"method": "rVV10", "program": "VASP 6.6.1", "values": {"volume": 16.46, "a": 3.859, "c": 6.633}, "minus_measured": {"volume": -1.7, "a": -0.174, "c": -0.066}, "volume_above_measured_percent": -9.4, "magnetic_order": "ferromagnetic"}, {"method": "vdW-DF-cx", "program": "VASP 6.6.1", "values": {"volume": 16.76, "a": 3.879, "c": 6.685}, "minus_measured": {"volume": -1.4, "a": -0.154, "c": -0.014}, "volume_above_measured_percent": -7.7, "magnetic_order": "ferromagnetic"}, {"method": "vdW-DF2", "program": "VASP 6.6.1", "values": {"volume": 17.45, "a": 3.932, "c": 6.772}, "minus_measured": {"volume": -0.71, "a": -0.101, "c": 0.073}, "volume_above_measured_percent": -3.9, "magnetic_order": "ferromagnetic"}, {"method": "vdW-DF3-opt2", "program": "VASP 6.6.1", "values": {"volume": 16.31, "a": 3.845, "c": 6.621}, "minus_measured": {"volume": -1.85, "a": -0.188, "c": -0.078}, "volume_above_measured_percent": -10.2, "magnetic_order": "ferromagnetic"}], "meta-GGAs": [{"method": "LAK", "program": "VASP 6.6.1", "values": {"volume": 16.31}, "minus_measured": {"volume": -1.85}, "volume_above_measured_percent": -10.2, "magnetic_order": "ferromagnetic"}, {"method": "MS2", "program": "VASP 6.6.1", "values": {"volume": 17.65}, "minus_measured": {"volume": -0.51}, "volume_above_measured_percent": -2.8, "magnetic_order": "antiferromagnetic", "notes_on_the_results": {"notes": ["Its relaxed structure has space group Fmmm."]}}, {"method": "revTPSS", "program": "VASP 6.6.1", "values": {"volume": 17.69}, "minus_measured": {"volume": -0.47}, "volume_above_measured_percent": -2.6, "magnetic_order": "antiferromagnetic", "notes_on_the_results": {"notes": ["Its relaxed structure has space group Immm, to within 0.1 Å."]}}, {"method": "r²SCAN", "program": "our DFT code", "values": {"volume": 16.8}, "minus_measured": {"volume": -1.36}, "volume_above_measured_percent": -7.5, "magnetic_order": "ferromagnetic, undecided", "vCPU_hours": 0.35, "longest_run": "Our DFT code, r²SCAN relaxation (3 atoms, 4,500 k-points, spin-polarised, 5 steps): 49 s on 4 vCPUs (Intel Xeon Platinum 8259CL)"}, {"method": "r²SCAN+D3", "program": "our DFT code", "values": {"volume": 16.42}, "minus_measured": {"volume": -1.74}, "volume_above_measured_percent": -9.6, "magnetic_order": "ferromagnetic, undecided", "vCPU_hours": 0.89, "longest_run": "Our DFT code, r²SCAN+D3 single point with band energies (3 atoms, 4,320 k-points, bands at 1,180 k-points, spin-polarised): 24 s on 16 vCPUs (AMD EPYC)"}, {"method": "r²SCAN+D4", "program": "our DFT code", "values": {"volume": 16.59}, "minus_measured": {"volume": -1.57}, "volume_above_measured_percent": -8.7, "magnetic_order": "ferromagnetic, undecided", "vCPU_hours": 0.82, "longest_run": "Our DFT code, r²SCAN+D4 single point with band energies (3 atoms, 4,320 k-points, bands at 2,120 k-points, spin-polarised): 24 s on 16 vCPUs (AMD EPYC)"}, {"method": "r²SCAN+rVV10", "program": "our DFT code", "values": {"volume": 16.27}, "minus_measured": {"volume": -1.89}, "volume_above_measured_percent": -10.4, "magnetic_order": "ferromagnetic, undecided", "vCPU_hours": 0.87, "longest_run": "Our DFT code, r²SCAN+rVV10 relaxation (6 atoms, 1,008 k-points, spin-polarised, 5 steps): 25 s on 16 vCPUs (AMD EPYC)"}, {"method": "SCAN", "program": "VASP 6.6.1", "values": {"volume": 16.23, "a": 3.842, "c": 6.596}, "minus_measured": {"volume": -1.93, "a": -0.191, "c": -0.103}, "volume_above_measured_percent": -10.6, "magnetic_order": "ferromagnetic"}], "hybrid functionals": [{"method": "B3LYP", "program": "our DFT code", "values": {"volume": 18.15}, "minus_measured": {"volume": -0.01}, "volume_above_measured_percent": 0.0, "magnetic_order": "antiferromagnetic, undecided", "vCPU_hours": 2.9, "longest_run": "Our DFT code, B3LYP relaxation (6 atoms, 256 k-points, spin-polarised, 6 steps): 1.9 min on 16 vCPUs (AMD EPYC)"}, {"method": "HSE06", "program": "our DFT code", "values": {"volume": 17.76}, "minus_measured": {"volume": -0.4}, "volume_above_measured_percent": -2.2, "magnetic_order": "antiferromagnetic, undecided", "vCPU_hours": 2.3, "longest_run": "Our DFT code, HSE06 relaxation (3 atoms, 6×6×6 k-mesh, spin-polarised, 5 steps): 81 s on 16 vCPUs (Intel Xeon)"}, {"method": "HSE06", "program": "VASP 6.6.1", "values": {"volume": 18.18}, "minus_measured": {"volume": 0.02}, "volume_above_measured_percent": 0.1, "magnetic_order": "antiferromagnetic", "notes_on_the_results": {"notes": ["Its relaxed structure has space group Fmmm."]}}, {"method": "HSE06+D3", "program": "our DFT code", "values": {"volume": 16.7}, "minus_measured": {"volume": -1.46}, "volume_above_measured_percent": -8.0, "magnetic_order": "antiferromagnetic", "vCPU_hours": 2.3, "longest_run": "Our DFT code, HSE06+D3 relaxation (3 atoms, 6×6×6 k-mesh, spin-polarised, 5 steps): 73 s on 16 vCPUs (AMD EPYC)"}, {"method": "HSEsol", "program": "our DFT code", "values": {"volume": 16.69}, "minus_measured": {"volume": -1.47}, "volume_above_measured_percent": -8.1, "magnetic_order": "antiferromagnetic", "vCPU_hours": 8.6, "longest_run": "Our DFT code, HSEsol relaxation (6 atoms, 256 k-points, spin-polarised, 5 steps): 9.4 min on 16 vCPUs (Intel Xeon)"}, {"method": "PBE0", "program": "our DFT code", "values": {"volume": 17.74}, "minus_measured": {"volume": -0.42}, "volume_above_measured_percent": -2.3, "magnetic_order": "antiferromagnetic", "vCPU_hours": 3.1, "longest_run": "Our DFT code, PBE0 relaxation (6 atoms, 256 k-points, spin-polarised, 6 steps): 2.4 min on 16 vCPUs (AMD EPYC)"}, {"method": "r²SCAN0", "program": "our DFT code", "values": {"volume": 16.84}, "minus_measured": {"volume": -1.32}, "volume_above_measured_percent": -7.3, "magnetic_order": "antiferromagnetic", "vCPU_hours": 2.5, "longest_run": "Our DFT code, r²SCAN0 relaxation (6 atoms, 256 k-points, spin-polarised, 5 steps): 80 s on 16 vCPUs (AMD EPYC)"}, {"method": "r²SCANh", "program": "our DFT code", "values": {"volume": 16.86}, "minus_measured": {"volume": -1.3}, "volume_above_measured_percent": -7.2, "magnetic_order": "ferromagnetic, undecided", "vCPU_hours": 1.9, "longest_run": "Our DFT code, r²SCANh relaxation (6 atoms, 256 k-points, spin-polarised, 4 steps): 63 s on 16 vCPUs (AMD EPYC)"}]}, "without_a_value": [{"methods": ["r²SCAN-L in VASP"], "why": "Our set-up doesn't run it."}, {"methods": ["OFR2 in VASP"], "why": "Our set-up doesn't run it."}], "notes_on_the_results": {"notes_on_several_methods": [{"methods": ["LAK", "r²SCAN in our DFT code", "r²SCAN+D3", "r²SCAN+D4", "r²SCAN+rVV10", "B3LYP", "HSE06 in our DFT code", "HSE06+D3", "HSEsol", "PBE0", "r²SCAN0", "r²SCANh"], "note": "Its relaxed structure has space group Immm."}]}}